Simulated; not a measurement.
{"formula": "USi3", "space_group": "Pm-3m", "property": "magnetic order and moments", "units": {}, "notes": ["The measured volume is a single paper's, mostly at room temperature, and other papers' can differ from it by 1 or 2%.", "The starting structure is a measured one from the Crystallography Open Database, with 4 atoms in the primitive cell.", "Each ground state has the lowest of a few collinear magnetic orders, which needn't be the real crystal's.", "A method without structure_from relaxed the crystal itself. Its time sums all of its runs on this crystal, with any search of magnetic orders. A method with structure_from starts from that ground state, whose runs its time leaves out, and so does one with relaxed_again_from, which then relaxes the crystal by its own method. Runs on elements and free atoms, which many crystals share, are mostly left out too. Machines differ, so like runs' times can differ severalfold. K-points are counted before symmetry."], "measured": [{"quantity": "magnetic order", "value": "none", "conditions": "a Pauli paramagnet", "source": "quoted by Haga et al., Acta Physica Polonica B, 2003"}], "calculated": {"the local density approximation": [{"method": "LDA, among collinear orders", "program": "our DFT code", "values": {"magnetic order": "none"}, "volume_above_measured_percent": -5.1, "vCPU_hours": 0.074, "longest_run": "Our DFT code, LDA relaxation (4 atoms, 3,456 k-points, 4 steps): 15 s on 4 vCPUs (Intel Xeon)"}], "GGAs": [{"method": "AM05, among collinear orders", "program": "VASP 6.6.1", "values": {"magnetic order": "none"}, "volume_above_measured_percent": -4.9}, {"method": "BLYP, among collinear orders", "program": "our DFT code", "values": {"magnetic order": "none"}, "volume_above_measured_percent": 7.0, "vCPU_hours": 0.079, "longest_run": "Our DFT code, BLYP relaxation (4 atoms, 3,456 k-points, 4 steps): 17 s on 4 vCPUs (Intel Xeon)"}, {"method": "PBE, among collinear orders", "program": "VASP 6.6.1", "values": {"magnetic order": "none"}, "volume_above_measured_percent": -1.0}, {"method": "PBE, among collinear orders", "program": "our DFT code", "values": {"magnetic order": "none"}, "volume_above_measured_percent": -0.8, "vCPU_hours": 0.072, "longest_run": "Our DFT code, PBE relaxation (4 atoms, 3,456 k-points, 4 steps): 15 s on 4 vCPUs (Intel Xeon)"}, {"method": "PBEsol, among collinear orders", "program": "our DFT code", "values": {"magnetic order": "none"}, "volume_above_measured_percent": -3.8, "vCPU_hours": 0.078, "longest_run": "Our DFT code, PBEsol relaxation (4 atoms, 3,456 k-points, 4 steps): 15 s on 4 vCPUs (Intel Xeon)"}, {"method": "PBEsol, among collinear orders", "program": "VASP 6.6.1", "values": {"magnetic order": "none"}, "volume_above_measured_percent": -3.8}, {"method": "revPBE, among collinear orders", "program": "our DFT code", "values": {"magnetic order": "none"}, "volume_above_measured_percent": 0.2, "vCPU_hours": 0.072, "longest_run": "Our DFT code, revPBE relaxation (4 atoms, 3,456 k-points, 4 steps): 14 s on 4 vCPUs (Intel Xeon)"}, {"method": "RPBE, among collinear orders", "program": "our DFT code", "values": {"magnetic order": "none"}, "volume_above_measured_percent": 0.6, "vCPU_hours": 0.078, "longest_run": "Our DFT code, RPBE relaxation (4 atoms, 3,456 k-points, 4 steps): 15 s on 4 vCPUs (Intel Xeon)"}], "GGAs with dispersion forces": [{"method": "BEEF-vdW, among collinear orders", "program": "VASP 6.6.1", "values": {"magnetic order": "none"}, "volume_above_measured_percent": -1.0}, {"method": "optB86b-vdW, among collinear orders", "program": "VASP 6.6.1", "values": {"magnetic order": "none"}, "volume_above_measured_percent": -1.0}, {"method": "optB88-vdW, among collinear orders", "program": "VASP 6.6.1", "values": {"magnetic order": "none"}, "volume_above_measured_percent": 1.7}, {"method": "PBE+D3, among collinear orders", "program": "our DFT code", "values": {"magnetic order": "none"}, "volume_above_measured_percent": -4.6, "vCPU_hours": 0.092, "longest_run": "Our DFT code, PBE+D3 single point (8 atoms, 432 k-points, spin-polarised, light settings): 19 s on 4 vCPUs (Intel Xeon)"}, {"method": "rev-vdW-DF2, among collinear orders", "program": "VASP 6.6.1", "values": {"magnetic order": "none"}, "volume_above_measured_percent": -0.9}, {"method": "revPBE+D3, among collinear orders", "program": "our DFT code", "values": {"magnetic order": "none"}, "volume_above_measured_percent": -6.9, "vCPU_hours": 0.073, "longest_run": "Our DFT code, revPBE+D3 single point (8 atoms, 432 k-points, spin-polarised, light settings): 14 s on 4 vCPUs (Intel Xeon)"}, {"method": "rVV10, among collinear orders", "program": "VASP 6.6.1", "values": {"magnetic order": "none"}, "volume_above_measured_percent": 1.7}, {"method": "vdW-DF-cx, among collinear orders", "program": "VASP 6.6.1", "values": {"magnetic order": "none"}, "volume_above_measured_percent": -2.3}, {"method": "vdW-DF2, among collinear orders", "program": "VASP 6.6.1", "values": {"magnetic order": "none"}, "volume_above_measured_percent": 9.8}, {"method": "vdW-DF3-opt2, among collinear orders", "program": "VASP 6.6.1", "values": {"magnetic order": "none"}, "volume_above_measured_percent": -1.2}], "meta-GGAs": [{"method": "LAK, among collinear orders", "program": "VASP 6.6.1", "values": {"magnetic order": "antiferromagnetic"}, "volume_above_measured_percent": 0.9}, {"method": "OFR2, among collinear orders", "program": "VASP 6.6.1", "values": {"magnetic order": "none"}, "volume_above_measured_percent": -3.0}, {"method": "revTPSS, among collinear orders", "program": "VASP 6.6.1", "values": {"magnetic order": "none"}, "volume_above_measured_percent": -4.4}, {"method": "r²SCAN+D3, among collinear orders", "program": "our DFT code", "values": {"magnetic order": "antiferromagnetic"}, "volume_above_measured_percent": -2.7, "vCPU_hours": 0.82, "longest_run": "Our DFT code, r²SCAN+D3 relaxation (8 atoms, 1,728 k-points, spin-polarised, 4 steps): 44 s on 16 vCPUs (AMD EPYC)"}, {"method": "r²SCAN+D4, among collinear orders", "program": "our DFT code", "values": {"magnetic order": "antiferromagnetic"}, "volume_above_measured_percent": -2.1, "vCPU_hours": 0.74, "longest_run": "Our DFT code, r²SCAN+D4 single point (8 atoms, 432 k-points, spin-polarised, light settings): 43 s on 4 vCPUs (Intel Xeon)"}, {"method": "r²SCAN+rVV10, among collinear orders", "program": "our DFT code", "values": {"magnetic order": "antiferromagnetic"}, "volume_above_measured_percent": -1.6, "vCPU_hours": 0.96, "longest_run": "Our DFT code, r²SCAN+rVV10 single point (8 atoms, 432 k-points, spin-polarised, light settings): 60 s on 4 vCPUs (Intel Xeon)"}, {"method": "r²SCAN, among collinear orders", "program": "our DFT code", "values": {"magnetic order": "antiferromagnetic"}, "volume_above_measured_percent": -0.8, "vCPU_hours": 0.56, "longest_run": "Our DFT code, r²SCAN single point (8 atoms, 648 k-points, spin-polarised): 39 s on 4 vCPUs (AMD EPYC)"}, {"method": "r²SCAN-L, among collinear orders", "program": "VASP 6.6.1", "values": {"magnetic order": "none"}, "volume_above_measured_percent": -0.6}], "hybrid functionals": [{"method": "B3LYP, among a few collinear orders from r²SCAN's search", "program": "our DFT code", "qualified_as": {"magnetic order": "its energy against the other sort of order wasn't established"}, "values": {"magnetic order": "antiferromagnetic"}, "volume_above_measured_percent": 6.1, "vCPU_hours": 10, "longest_run": "Our DFT code, B3LYP relaxation (8 atoms, 216 k-points, spin-polarised, 7 steps): 20 min on 16 vCPUs (Intel Xeon)"}, {"method": "HSE06+D3, among a few collinear orders from r²SCAN's search", "program": "our DFT code", "qualified_as": {"magnetic order": "its energy against the other sort of order wasn't established"}, "values": {"magnetic order": "antiferromagnetic"}, "volume_above_measured_percent": -6.5, "vCPU_hours": 4.5, "longest_run": "Our DFT code, HSE06+D3 relaxation (8 atoms, 216 k-points, spin-polarised, 5 steps): 6.9 min on 16 vCPUs (Intel Xeon)"}, {"method": "HSE06, among a few collinear orders from r²SCAN's search", "program": "our DFT code", "qualified_as": {"magnetic order": "its energy against the other sort of order wasn't established"}, "values": {"magnetic order": "antiferromagnetic"}, "volume_above_measured_percent": -1.2, "vCPU_hours": 4.7, "longest_run": "Our DFT code, HSE06 relaxation (8 atoms, 216 k-points, spin-polarised, 4 steps): 8.6 min on 16 vCPUs (AMD EPYC)"}, {"method": "HSEsol, among a few collinear orders from r²SCAN's search", "program": "our DFT code", "qualified_as": {"magnetic order": "its energy against the other sort of order wasn't established"}, "values": {"magnetic order": "antiferromagnetic"}, "volume_above_measured_percent": -3.4, "vCPU_hours": 4.2, "longest_run": "Our DFT code, HSEsol relaxation (8 atoms, 216 k-points, spin-polarised, 5 steps): 7.6 min on 16 vCPUs (AMD EPYC)"}, {"method": "PBE0, among a few collinear orders from r²SCAN's search", "program": "our DFT code", "qualified_as": {"magnetic order": "its energy against the other sort of order wasn't established"}, "values": {"magnetic order": "antiferromagnetic"}, "volume_above_measured_percent": -1.5, "vCPU_hours": 7.6, "longest_run": "Our DFT code, PBE0 relaxation (8 atoms, 216 k-points, spin-polarised, 4 steps): 11 min on 16 vCPUs (AMD EPYC)"}, {"method": "r²SCAN0, among a few collinear orders from r²SCAN's search", "program": "our DFT code", "qualified_as": {"magnetic order": "its energy against the other sort of order wasn't established"}, "values": {"magnetic order": "antiferromagnetic"}, "volume_above_measured_percent": 0.8, "vCPU_hours": 7.3, "longest_run": "Our DFT code, r²SCAN0 relaxation (8 atoms, 216 k-points, spin-polarised, 5 steps): 15 min on 16 vCPUs (Intel Xeon)"}, {"method": "r²SCANh, among a few collinear orders from r²SCAN's search", "program": "our DFT code", "qualified_as": {"magnetic order": "its energy against the other sort of order wasn't established"}, "values": {"magnetic order": "antiferromagnetic"}, "volume_above_measured_percent": -0.8, "vCPU_hours": 3.8, "longest_run": "Our DFT code, r²SCANh relaxation (8 atoms, 216 k-points, spin-polarised, 4 steps): 6.2 min on 16 vCPUs (AMD EPYC)"}]}, "without_a_value": [{"methods": ["r²SCAN in ABINIT"], "why": "Our set-up doesn't run it."}], "notes_on_the_results": {"notes_on_several_methods": [{"methods": ["LAK, among collinear orders", "r²SCAN+D3, among collinear orders", "r²SCAN+D4, among collinear orders", "r²SCAN+rVV10, among collinear orders", "r²SCAN, among collinear orders in our DFT code", "B3LYP, among a few collinear orders from r²SCAN's search", "HSE06+D3, among a few collinear orders from r²SCAN's search", "HSE06, among a few collinear orders from r²SCAN's search", "HSEsol, among a few collinear orders from r²SCAN's search", "PBE0, among a few collinear orders from r²SCAN's search", "r²SCAN0, among a few collinear orders from r²SCAN's search", "r²SCANh, among a few collinear orders from r²SCAN's search"], "note": "The real moments on uranium, and their order, may be quite different, and in many such metals they vanish."}]}}